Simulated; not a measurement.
{"formula": "AlAs", "space_group": "F-43m", "property": "permittivity and refractive index", "units": {}, "notes": ["A static permittivity can change greatly with temperature where a phonon is soft.", "The starting structure is a measured one from the Crystallography Open Database, with 2 atoms in the primitive cell.", "A method without structure_from relaxed the crystal itself. Its time sums all of its runs on this crystal, with any search of magnetic orders. A method with structure_from starts from that ground state, whose runs its time leaves out, and so does one with relaxed_again_from, which then relaxes the crystal by its own method. Runs on elements and free atoms, which many crystals share, are mostly left out too. Machines differ, so like runs' times can differ severalfold. K-points are counted before symmetry."], "caution": "Some of these results are doubtful; see the notes after them.", "measured": [{"quantity": "static permittivity", "value": 10.06, "conditions": "at 300 K, from the refractive index", "source": "Fern and Onton, Journal of Applied Physics, 1971"}, {"quantity": "electronic permittivity", "value": 8.16, "conditions": "at 300 K", "source": "quoted by Skelton et al., arXiv:2005.00277, 2020"}], "calculated": {"the local density approximation": [{"method": "LDA", "program": "our DFT code", "structure_from": "LDA", "calculation": "the dielectric response", "caution": "Some of these results are doubtful; see the notes after them.", "values": {"static permittivity": 11.4, "electronic permittivity": 9.44}, "minus_measured": {"static permittivity": 1.3, "electronic permittivity": 1.28}, "vCPU_hours": 0.01, "longest_run": "Our DFT code, LDA DFPT Γ-point phonons, permittivity and Born charges with their ground state (2 atoms, 7×7×7 k-mesh, 10×10×10 non-uniform k-mesh for the field's response in a reduced basis): 9 s on 4 vCPUs (Intel Xeon)"}], "GGAs": [{"method": "BLYP", "program": "our DFT code", "structure_from": "BLYP", "calculation": "the dielectric response", "caution": "Some of these results are doubtful; see the notes after them.", "values": {"static permittivity": 11.7, "electronic permittivity": 9.47}, "minus_measured": {"static permittivity": 1.6, "electronic permittivity": 1.31}, "vCPU_hours": 0.012, "longest_run": "Our DFT code, BLYP DFPT Γ-point phonons, permittivity and Born charges with their ground state (2 atoms, 7×7×7 k-mesh, 10×10×10 non-uniform k-mesh for the field's response in a reduced basis): 11 s on 4 vCPUs (Intel Xeon)"}, {"method": "PBE", "program": "our DFT code", "structure_from": "PBE", "calculation": "the dielectric response", "caution": "Some of these results are doubtful; see the notes after them.", "values": {"static permittivity": 11.6, "electronic permittivity": 9.5}, "minus_measured": {"static permittivity": 1.5, "electronic permittivity": 1.34}, "vCPU_hours": 0.034, "longest_run": "Our DFT code, PBE DFPT Γ-point phonons, permittivity and Born charges with their ground state (2 atoms, 7×7×7 k-mesh, 10×10×10 non-uniform k-mesh for the field's response in a reduced basis): 31 s on 4 vCPUs (Intel Xeon)"}, {"method": "PBEsol", "program": "our DFT code", "structure_from": "PBEsol", "calculation": "the dielectric response", "caution": "Some of these results are doubtful; see the notes after them.", "values": {"static permittivity": 11.5, "electronic permittivity": 9.52}, "minus_measured": {"static permittivity": 1.4, "electronic permittivity": 1.36}, "vCPU_hours": 0.011, "longest_run": "Our DFT code, PBEsol DFPT Γ-point phonons, permittivity and Born charges with their ground state (2 atoms, 7×7×7 k-mesh, 10×10×10 non-uniform k-mesh for the field's response in a reduced basis): 10 s on 4 vCPUs (Intel Xeon)"}, {"method": "PBEsol, on the structure from r²SCAN", "program": "our DFT code", "structure_from": "r²SCAN", "calculation": "the electrons' response", "values": {"electronic permittivity": 9.53}, "minus_measured": {"electronic permittivity": 1.37}, "vCPU_hours": 0.023, "longest_run": "Our DFT code, PBEsol DFPT permittivity and Born charges with their ground state (2 atoms, 7×7×7 k-mesh, 10×10×10 non-uniform k-mesh for the field's response in a reduced basis): 20 s on 4 vCPUs (Intel Xeon)"}, {"method": "revPBE", "program": "our DFT code", "structure_from": "revPBE", "calculation": "the dielectric response", "caution": "Some of these results are doubtful; see the notes after them.", "values": {"static permittivity": 11.5, "electronic permittivity": 9.42}, "minus_measured": {"static permittivity": 1.4, "electronic permittivity": 1.26}, "vCPU_hours": 0.013, "longest_run": "Our DFT code, revPBE DFPT Γ-point phonons, permittivity and Born charges with their ground state (2 atoms, 7×7×7 k-mesh, 10×10×10 non-uniform k-mesh for the field's response in a reduced basis): 12 s on 4 vCPUs (Intel Xeon)"}, {"method": "RPBE", "program": "our DFT code", "structure_from": "RPBE", "calculation": "the dielectric response", "caution": "Some of these results are doubtful; see the notes after them.", "values": {"static permittivity": 11.5, "electronic permittivity": 9.4}, "minus_measured": {"static permittivity": 1.4, "electronic permittivity": 1.24}, "vCPU_hours": 0.03, "longest_run": "Our DFT code, RPBE DFPT Γ-point phonons, permittivity and Born charges with their ground state (2 atoms, 7×7×7 k-mesh, 10×10×10 non-uniform k-mesh for the field's response in a reduced basis): 27 s on 4 vCPUs (Intel Xeon)"}], "GGAs with dispersion forces": [{"method": "PBE+D3", "program": "our DFT code", "structure_from": "PBE+D3", "calculation": "the dielectric response", "caution": "Some of these results are doubtful; see the notes after them.", "values": {"static permittivity": 11.2, "electronic permittivity": 9.3}, "minus_measured": {"static permittivity": 1.1, "electronic permittivity": 1.14}, "vCPU_hours": 0.016, "longest_run": "Our DFT code, PBE+D3 DFPT Γ-point phonons, permittivity and Born charges with their ground state (2 atoms, 7×7×7 k-mesh, 8×8×8 k-mesh for the field's response in a reduced basis): 14 s on 4 vCPUs (Intel Xeon)"}, {"method": "revPBE+D3", "program": "our DFT code", "structure_from": "revPBE+D3", "calculation": "the dielectric response", "caution": "Some of these results are doubtful; see the notes after them.", "values": {"static permittivity": 10.9, "electronic permittivity": 9.06}, "minus_measured": {"static permittivity": 0.8, "electronic permittivity": 0.9}, "vCPU_hours": 0.0089, "longest_run": "Our DFT code, revPBE+D3 DFPT Γ-point phonons, permittivity and Born charges with their ground state (2 atoms, 7×7×7 k-mesh, 8×8×8 k-mesh for the field's response in a reduced basis): 8 s on 4 vCPUs (Intel Xeon)"}], "meta-GGAs": [{"method": "r²SCAN", "program": "our DFT code", "structure_from": "r²SCAN", "calculation": "the dielectric response", "values": {"static permittivity": 10.2, "electronic permittivity": 8.21}, "minus_measured": {"static permittivity": 0.1, "electronic permittivity": 0.05}, "vCPU_hours": 0.027, "longest_run": "Our DFT code, r²SCAN DFPT Γ-point phonons, permittivity and Born charges with their ground state (2 atoms, 7×7×7 k-mesh, 8×8×8 k-mesh for the field's response in a reduced basis): 24 s on 4 vCPUs (Intel Xeon)"}, {"method": "r²SCAN", "program": "VASP 6.6.1", "structure_from": "r²SCAN", "calculation": "the dielectric response", "notes": ["VASP calculated the response to a field from finite fields, and the vibrations at Γ from displacements in r²SCAN, for the crystal as our DFT code relaxed it."], "values": {"static permittivity": 10.1, "electronic permittivity": 8.11}, "minus_measured": {"static permittivity": 0.0, "electronic permittivity": -0.05}}, {"method": "r²SCAN", "program": "our DFT code", "structure_from": "r²SCAN+rVV10", "calculation": "the dielectric response", "values": {"electronic permittivity": 8.18}, "minus_measured": {"electronic permittivity": 0.02}, "vCPU_hours": 0.041, "longest_run": "Our DFT code, r²SCAN+rVV10 finite-difference Γ-point phonons with their ground state (2 atoms, 7×7×7 k-mesh): 22 s on 4 vCPUs (Intel Xeon)", "time_is_shared_with": ["r²SCAN+rVV10"]}, {"method": "r²SCAN", "program": "our DFT code", "structure_from": "r²SCAN+D4", "calculation": "the dielectric response", "values": {"electronic permittivity": 8.17}, "minus_measured": {"electronic permittivity": 0.01}, "vCPU_hours": 0.026, "longest_run": "Our DFT code, r²SCAN DFPT permittivity and Born charges with their ground state (2 atoms, 7×7×7 k-mesh, 8×8×8 k-mesh for the field's response in a reduced basis): 18 s on 4 vCPUs (Intel Xeon)", "time_is_shared_with": ["r²SCAN+D4"]}, {"method": "r²SCAN with independent particles and r²SCAN's gap", "program": "our DFT code", "structure_from": "r²SCAN", "calculation": "an absorption spectrum", "values": {"electronic permittivity": 8.43}, "minus_measured": {"electronic permittivity": 0.27}, "vCPU_hours": 0.0089, "longest_run": "Our DFT code, r²SCAN single point with independent-particle optics (2 atoms, 7×7×7 k-mesh, 10 empty bands): 6 s on 4 vCPUs (Intel Xeon)"}, {"method": "r²SCAN+D3", "program": "our DFT code", "structure_from": "r²SCAN+D3", "calculation": "the dielectric response", "caution": "Some of these results are doubtful; see the notes after them.", "values": {"static permittivity": 10.1, "electronic permittivity": 8.16}, "minus_measured": {"static permittivity": 0.0, "electronic permittivity": 0.0}, "vCPU_hours": 0.024, "longest_run": "Our DFT code, r²SCAN+D3 DFPT Γ-point phonons, permittivity and Born charges with their ground state (2 atoms, 7×7×7 k-mesh, 8×8×8 k-mesh for the field's response in a reduced basis): 22 s on 4 vCPUs (Intel Xeon)"}, {"method": "r²SCAN+D4", "program": "our DFT code", "structure_from": "r²SCAN+D4", "calculation": "the dielectric response", "values": {"static permittivity": 10.1}, "minus_measured": {"static permittivity": 0.0}, "vCPU_hours": 0.026, "longest_run": "Our DFT code, r²SCAN DFPT permittivity and Born charges with their ground state (2 atoms, 7×7×7 k-mesh, 8×8×8 k-mesh for the field's response in a reduced basis): 18 s on 4 vCPUs (Intel Xeon)", "time_is_shared_with": ["r²SCAN"]}, {"method": "r²SCAN+rVV10", "program": "our DFT code", "structure_from": "r²SCAN+rVV10", "calculation": "the dielectric response", "values": {"static permittivity": 10.2}, "minus_measured": {"static permittivity": 0.1}, "vCPU_hours": 0.041, "longest_run": "Our DFT code, r²SCAN+rVV10 finite-difference Γ-point phonons with their ground state (2 atoms, 7×7×7 k-mesh): 22 s on 4 vCPUs (Intel Xeon)", "time_is_shared_with": ["r²SCAN"]}, {"method": "r²SCAN, on the structure from r²SCAN", "program": "our DFT code", "structure_from": "r²SCAN", "calculation": "the electrons' response", "values": {"electronic permittivity": 8.21}, "minus_measured": {"electronic permittivity": 0.05}, "vCPU_hours": 0.017, "longest_run": "Our DFT code, r²SCAN DFPT permittivity and Born charges with their ground state (2 atoms, 7×7×7 k-mesh, 8×8×8 k-mesh for the field's response in a reduced basis): 14 s on 4 vCPUs (Intel Xeon)"}], "hybrid functionals": [{"method": "B3LYP", "program": "our DFT code", "structure_from": "B3LYP", "calculation": "the dielectric response", "caution": "Some of these results are doubtful; see the notes after them.", "values": {"static permittivity": 10.2, "electronic permittivity": 8.1}, "minus_measured": {"static permittivity": 0.1, "electronic permittivity": -0.06}, "vCPU_hours": 0.35, "longest_run": "Our DFT code, r²SCAN DFPT permittivity and Born charges with their ground state (2 atoms, 7×7×7 k-mesh, 8×8×8 k-mesh for the field's response in a reduced basis): 39 s on 4 vCPUs (Intel Xeon)"}, {"method": "HSE06", "program": "our DFT code", "structure_from": "HSE06", "calculation": "the dielectric response", "values": {"static permittivity": 10.1, "electronic permittivity": 8.17}, "minus_measured": {"static permittivity": 0.0, "electronic permittivity": 0.01}, "vCPU_hours": 0.23, "longest_run": "Our DFT code, HSE06 DFPT Γ-point phonons with their ground state (2 atoms, 7×7×7 k-mesh): 27 s on 16 vCPUs (Intel Xeon)"}, {"method": "HSE06+D3", "program": "our DFT code", "structure_from": "HSE06+D3", "calculation": "the dielectric response", "values": {"static permittivity": 9.86, "electronic permittivity": 8.05}, "minus_measured": {"static permittivity": -0.2, "electronic permittivity": -0.11}, "vCPU_hours": 0.22, "longest_run": "Our DFT code, HSE06+D3 DFPT Γ-point phonons with their ground state (2 atoms, 7×7×7 k-mesh): 27 s on 16 vCPUs (Intel Xeon)"}, {"method": "HSE06, on the structure from r²SCAN", "program": "our DFT code", "structure_from": "r²SCAN", "calculation": "the electrons' response", "values": {"electronic permittivity": 8.16}, "minus_measured": {"electronic permittivity": 0.0}, "vCPU_hours": 0.093, "longest_run": "Our DFT code, HSE06 DFPT permittivity and Born charges with their ground state (2 atoms, 5×5×5 k-mesh, 6×6×6 k-mesh for the field's response in a reduced basis, 3×3×3 k-mesh for the exact exchange in that response): 18 s on 16 vCPUs (Intel Xeon)"}, {"method": "HSEsol", "program": "our DFT code", "structure_from": "HSEsol", "calculation": "the dielectric response", "values": {"static permittivity": 10.1, "electronic permittivity": 8.2}, "minus_measured": {"static permittivity": 0.0, "electronic permittivity": 0.04}, "vCPU_hours": 0.51, "longest_run": "Our DFT code, HSEsol DFPT permittivity and Born charges with their ground state (2 atoms, 5×5×5 k-mesh, 6×6×6 k-mesh for the field's response in a reduced basis, 3×3×3 k-mesh for the exact exchange in that response): 79 s on 16 vCPUs (Intel Xeon)"}, {"method": "PBE0", "program": "our DFT code", "structure_from": "PBE0", "calculation": "the dielectric response", "caution": "Some of these results are doubtful; see the notes after them.", "values": {"static permittivity": 9.97, "electronic permittivity": 8.03}, "minus_measured": {"static permittivity": -0.09, "electronic permittivity": -0.13}, "vCPU_hours": 0.28, "longest_run": "Our DFT code, PBE0 DFPT Γ-point phonons with their ground state (2 atoms, 7×7×7 k-mesh): 25 s on 16 vCPUs (Intel Xeon)"}, {"method": "r²SCAN with independent particles and HSE06's gap", "program": "our DFT code", "structure_from": "r²SCAN", "calculation": "an absorption spectrum", "values": {"electronic permittivity": 8.08}, "minus_measured": {"electronic permittivity": -0.08}, "vCPU_hours": 0.028, "longest_run": "Our DFT code, HSE06 single point with band energies (2 atoms, 6×6×6 k-mesh, bands at 1 k-point): 5 s on 16 vCPUs (Intel Xeon)"}, {"method": "r²SCAN0", "program": "our DFT code", "structure_from": "r²SCAN0", "calculation": "the dielectric response", "caution": "Some of these results are doubtful; see the notes after them.", "values": {"static permittivity": 9.52, "electronic permittivity": 7.57}, "minus_measured": {"static permittivity": -0.54, "electronic permittivity": -0.59}, "vCPU_hours": 0.36, "longest_run": "Our DFT code, r²SCAN0 DFPT Γ-point phonons with their ground state (2 atoms, 7×7×7 k-mesh): 36 s on 16 vCPUs (Intel Xeon)"}, {"method": "r²SCANh", "program": "our DFT code", "structure_from": "r²SCANh", "calculation": "the dielectric response", "caution": "Some of these results are doubtful; see the notes after them.", "values": {"static permittivity": 9.87, "electronic permittivity": 7.89}, "minus_measured": {"static permittivity": -0.19, "electronic permittivity": -0.27}, "vCPU_hours": 0.38, "longest_run": "Our DFT code, r²SCANh DFPT Γ-point phonons with their ground state (2 atoms, 7×7×7 k-mesh): 51 s on 16 vCPUs (Intel Xeon)"}], "GW and the Bethe–Salpeter equation": [{"method": "r²SCAN with independent particles and G₀W₀'s gap", "program": "our DFT code", "structure_from": "r²SCAN", "calculation": "an absorption spectrum", "values": {"electronic permittivity": 7.68}, "minus_measured": {"electronic permittivity": -0.48}, "vCPU_hours": 0.38, "longest_run": "Our DFT code, G₀W₀@r²SCAN quasiparticle energies with their ground state (2 atoms, 8×8×8 k-mesh, 113 bands, 100 eV screening cutoff): 2.2 min on 4 vCPUs (Intel Xeon)"}]}, "notes_on_the_results": {"notes_on_several_methods": [{"methods": ["LDA", "BLYP", "PBE", "PBEsol", "revPBE", "RPBE", "PBE+D3", "revPBE+D3", "r²SCAN in our DFT code, on the structure from r²SCAN", "r²SCAN+D3"], "note": "The k-mesh may be coarse for the vibrations. It wasn't refined further, since a small error in their forces would change the static permittivity by under 4%."}, {"methods": ["B3LYP", "PBE0", "r²SCAN0", "r²SCANh"], "note": "The field's k-mesh was a little too coarse. So the response is corrected by two thirds of the change that r²SCAN shows from that mesh to a converged one, since HSE06's electronic permittivity changed by about that share in our tests."}]}}